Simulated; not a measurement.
{"formula": "RbCl", "space_group": "Fm-3m", "property": "permittivity and refractive index", "units": {}, "notes": ["A static permittivity can change greatly with temperature where a phonon is soft.", "An index that is measured with visible or near-infrared light lies above its long-wavelength limit, and the more so the nearer the light is to the gap.", "The starting structure is a measured one from the Crystallography Open Database, with 2 atoms in the primitive cell.", "A method without structure_from relaxed the crystal itself. Its time sums all of its runs on this crystal, with any search of magnetic orders. A method with structure_from starts from that ground state, whose runs its time leaves out, and so does one with relaxed_again_from, which then relaxes the crystal by its own method. Runs on elements and free atoms, which many crystals share, are mostly left out too. Machines differ, so like runs' times can differ severalfold. K-points are counted before symmetry."], "measured": [{"quantity": "static permittivity", "value": 4.91, "source": "quoted by Petousis et al., Scientific Data, 2017"}, {"quantity": "electronic permittivity", "value": 2.2, "source": "quoted by Stupka, arXiv:1601.08107, 2016"}, {"quantity": "refractive index", "value": 1.494, "conditions": "for visible light, by immersing grains in oil, on a powder", "source": "Swanson et al., NBS Circular 539, 1955"}], "calculated": {"the local density approximation": [{"method": "LDA", "program": "our DFT code", "structure_from": "LDA", "calculation": "the dielectric response", "qualified_as": {"refractive index": "of the electrons alone, at long wavelengths; not at the measured wavelength"}, "values": {"static permittivity": 4.86, "electronic permittivity": 2.52, "refractive index": 1.59}, "minus_measured": {"static permittivity": -0.05, "electronic permittivity": 0.32}, "vCPU_hours": 0.0067, "longest_run": "Our DFT code, LDA DFPT Γ-point phonons, permittivity and Born charges with their ground state (2 atoms, 5×5×5 k-mesh, 6×6×6 k-mesh for the field's response in a reduced basis): 6 s on 4 vCPUs (Intel Xeon)"}], "GGAs": [{"method": "BLYP", "program": "our DFT code", "structure_from": "BLYP", "calculation": "the dielectric response", "qualified_as": {"refractive index": "of the electrons alone, at long wavelengths; not at the measured wavelength"}, "values": {"static permittivity": 5.92, "electronic permittivity": 2.22, "refractive index": 1.49}, "minus_measured": {"static permittivity": 1.01, "electronic permittivity": 0.02}, "vCPU_hours": 0.0033, "longest_run": "Our DFT code, BLYP DFPT Γ-point phonons, permittivity and Born charges with their ground state (2 atoms, 5×5×5 k-mesh): 3 s on 4 vCPUs (Intel Xeon)"}, {"method": "PBE", "program": "our DFT code", "structure_from": "PBE", "calculation": "the dielectric response", "qualified_as": {"refractive index": "of the electrons alone, at long wavelengths; not at the measured wavelength"}, "values": {"static permittivity": 5.72, "electronic permittivity": 2.28, "refractive index": 1.51}, "minus_measured": {"static permittivity": 0.81, "electronic permittivity": 0.08}, "vCPU_hours": 0.0033, "longest_run": "Our DFT code, PBE DFPT Γ-point phonons, permittivity and Born charges with their ground state (2 atoms, 5×5×5 k-mesh): 3 s on 4 vCPUs (Intel Xeon)"}, {"method": "PBEsol", "program": "our DFT code", "structure_from": "PBEsol", "calculation": "the dielectric response", "qualified_as": {"refractive index": "of the electrons alone, at long wavelengths; not at the measured wavelength"}, "values": {"static permittivity": 5.38, "electronic permittivity": 2.39, "refractive index": 1.55}, "minus_measured": {"static permittivity": 0.47, "electronic permittivity": 0.19}, "vCPU_hours": 0.0056, "longest_run": "Our DFT code, PBEsol DFPT Γ-point phonons, permittivity and Born charges with their ground state (2 atoms, 5×5×5 k-mesh, 6×6×6 k-mesh for the field's response in a reduced basis): 5 s on 4 vCPUs (Intel Xeon)"}, {"method": "PBEsol", "program": "our DFT code", "structure_from": "r²SCAN+rVV10", "calculation": "the electrons' response", "qualified_as": {"electronic permittivity": "on the structure from r²SCAN+rVV10", "refractive index": "on the structure from r²SCAN+rVV10, of the electrons alone, at long wavelengths; not at the measured wavelength"}, "values": {"electronic permittivity": 2.39, "refractive index": 1.55}, "minus_measured": {"electronic permittivity": 0.19}, "vCPU_hours": 0.0067, "longest_run": "Our DFT code, PBEsol DFPT permittivity and Born charges with their ground state (2 atoms, 5×5×5 k-mesh, 6×6×6 k-mesh for the field's response in a reduced basis): 5 s on 4 vCPUs (Intel Xeon)"}, {"method": "revPBE", "program": "our DFT code", "structure_from": "revPBE", "calculation": "the dielectric response", "qualified_as": {"refractive index": "of the electrons alone, at long wavelengths; not at the measured wavelength"}, "values": {"static permittivity": 6.77, "electronic permittivity": 2.16, "refractive index": 1.47}, "minus_measured": {"static permittivity": 1.86, "electronic permittivity": -0.04}, "vCPU_hours": 0.0033, "longest_run": "Our DFT code, revPBE DFPT Γ-point phonons, permittivity and Born charges with their ground state (2 atoms, 5×5×5 k-mesh): 3 s on 4 vCPUs (Intel Xeon)"}, {"method": "RPBE", "program": "our DFT code", "structure_from": "RPBE", "calculation": "the dielectric response", "qualified_as": {"refractive index": "of the electrons alone, at long wavelengths; not at the measured wavelength"}, "values": {"static permittivity": 6.81, "electronic permittivity": 2.14, "refractive index": 1.46}, "minus_measured": {"static permittivity": 1.9, "electronic permittivity": -0.06}, "vCPU_hours": 0.0044, "longest_run": "Our DFT code, RPBE DFPT Γ-point phonons, permittivity and Born charges with their ground state (2 atoms, 5×5×5 k-mesh): 4 s on 4 vCPUs (Intel Xeon)"}], "GGAs with dispersion forces": [{"method": "PBE+D3", "program": "our DFT code", "structure_from": "PBE+D3", "calculation": "the dielectric response", "qualified_as": {"refractive index": "of the electrons alone, at long wavelengths; not at the measured wavelength"}, "values": {"static permittivity": 5.14, "electronic permittivity": 2.33, "refractive index": 1.53}, "minus_measured": {"static permittivity": 0.23, "electronic permittivity": 0.13}, "vCPU_hours": 0.0033, "longest_run": "Our DFT code, PBE+D3 DFPT Γ-point phonons, permittivity and Born charges with their ground state (2 atoms, 5×5×5 k-mesh): 3 s on 4 vCPUs (Intel Xeon)"}, {"method": "revPBE+D3", "program": "our DFT code", "structure_from": "revPBE+D3", "calculation": "the dielectric response", "qualified_as": {"refractive index": "of the electrons alone, at long wavelengths; not at the measured wavelength"}, "values": {"static permittivity": 5.32, "electronic permittivity": 2.26, "refractive index": 1.5}, "minus_measured": {"static permittivity": 0.41, "electronic permittivity": 0.06}, "vCPU_hours": 0.0022, "longest_run": "Our DFT code, revPBE+D3 DFPT Γ-point phonons, permittivity and Born charges with their ground state (2 atoms, 5×5×5 k-mesh): 2 s on 4 vCPUs (Intel Xeon)"}], "meta-GGAs": [{"method": "r²SCAN", "program": "our DFT code", "structure_from": "r²SCAN+rVV10", "calculation": "the dielectric response", "qualified_as": {"refractive index": "of the electrons alone, at long wavelengths; not at the measured wavelength"}, "values": {"electronic permittivity": 2.28, "refractive index": 1.51}, "minus_measured": {"electronic permittivity": 0.08}, "vCPU_hours": 0.052, "longest_run": "Our DFT code, r²SCAN+rVV10 finite-difference Γ-point phonons with their ground state (2 atoms, 5×5×5 k-mesh): 43 s on 4 vCPUs (Intel Xeon)", "time_is_shared_with": ["r²SCAN+rVV10"]}, {"method": "r²SCAN", "program": "our DFT code", "structure_from": "r²SCAN", "calculation": "the dielectric response", "qualified_as": {"refractive index": "of the electrons alone, at long wavelengths; not at the measured wavelength"}, "values": {"static permittivity": 4.83, "electronic permittivity": 2.24, "refractive index": 1.5}, "minus_measured": {"static permittivity": -0.08, "electronic permittivity": 0.04}, "vCPU_hours": 0.0089, "longest_run": "Our DFT code, r²SCAN DFPT Γ-point phonons, permittivity and Born charges with their ground state (2 atoms, 5×5×5 k-mesh): 8 s on 4 vCPUs (Intel Xeon)"}, {"method": "r²SCAN", "program": "our DFT code", "structure_from": "r²SCAN+D4", "calculation": "the dielectric response", "qualified_as": {"refractive index": "of the electrons alone, at long wavelengths; not at the measured wavelength"}, "values": {"electronic permittivity": 2.25, "refractive index": 1.5}, "minus_measured": {"electronic permittivity": 0.05}, "vCPU_hours": 0.029, "longest_run": "Our DFT code, r²SCAN+D4 finite-difference Γ-point phonons with their ground state (2 atoms, 5×5×5 k-mesh): 22 s on 4 vCPUs (Intel Xeon)", "time_is_shared_with": ["r²SCAN+D4"]}, {"method": "r²SCAN+D3", "program": "our DFT code", "structure_from": "r²SCAN+D3", "calculation": "the dielectric response", "qualified_as": {"refractive index": "of the electrons alone, at long wavelengths; not at the measured wavelength"}, "values": {"static permittivity": 4.63, "electronic permittivity": 2.27, "refractive index": 1.51}, "minus_measured": {"static permittivity": -0.28, "electronic permittivity": 0.07}, "vCPU_hours": 0.0056, "longest_run": "Our DFT code, r²SCAN+D3 DFPT Γ-point phonons, permittivity and Born charges with their ground state (2 atoms, 5×5×5 k-mesh): 5 s on 4 vCPUs (Intel Xeon)"}, {"method": "r²SCAN+D4", "program": "our DFT code", "structure_from": "r²SCAN+D4", "calculation": "the dielectric response", "values": {"static permittivity": 4.73}, "minus_measured": {"static permittivity": -0.18}, "vCPU_hours": 0.029, "longest_run": "Our DFT code, r²SCAN+D4 finite-difference Γ-point phonons with their ground state (2 atoms, 5×5×5 k-mesh): 22 s on 4 vCPUs (Intel Xeon)", "time_is_shared_with": ["r²SCAN"]}, {"method": "r²SCAN+rVV10", "program": "our DFT code", "structure_from": "r²SCAN+rVV10", "calculation": "the dielectric response", "values": {"static permittivity": 4.57}, "minus_measured": {"static permittivity": -0.34}, "vCPU_hours": 0.052, "longest_run": "Our DFT code, r²SCAN+rVV10 finite-difference Γ-point phonons with their ground state (2 atoms, 5×5×5 k-mesh): 43 s on 4 vCPUs (Intel Xeon)", "time_is_shared_with": ["r²SCAN"]}, {"method": "r²SCAN+rVV10", "program": "VASP 6.6.1", "structure_from": "r²SCAN+rVV10", "calculation": "the dielectric response", "qualified_as": {"refractive index": "of the electrons alone, at long wavelengths; not at the measured wavelength"}, "notes": ["VASP calculated the response to a field from finite fields, and the vibrations at Γ from displacements in r²SCAN+rVV10, for the crystal as our DFT code relaxed it."], "values": {"static permittivity": 4.49, "electronic permittivity": 2.29, "refractive index": 1.51}, "minus_measured": {"static permittivity": -0.42, "electronic permittivity": 0.09}}, {"method": "r²SCAN+rVV10 with independent particles and r²SCAN+rVV10's gap", "program": "our DFT code", "structure_from": "r²SCAN+rVV10", "calculation": "an absorption spectrum", "values": {"electronic permittivity": 2.48}, "minus_measured": {"electronic permittivity": 0.28}, "vCPU_hours": 0.0078, "longest_run": "Our DFT code, r²SCAN+rVV10 single point with independent-particle optics (2 atoms, 6×6×6 k-mesh, 14 empty bands): 4 s on 4 vCPUs (Intel Xeon)", "time_is_shared_with": ["r²SCAN+rVV10 with independent particles and r²SCAN+rVV10's gap, at 589 nm", "r²SCAN+rVV10 with independent particles and r²SCAN+rVV10's gap, at long wavelengths"]}, {"method": "r²SCAN+rVV10 with independent particles and r²SCAN+rVV10's gap, at 589 nm", "program": "our DFT code", "structure_from": "r²SCAN+rVV10", "calculation": "an absorption spectrum", "values": {"refractive index": 1.6}, "minus_measured": {"refractive index": 0.11}, "vCPU_hours": 0.0078, "longest_run": "Our DFT code, r²SCAN+rVV10 single point with independent-particle optics (2 atoms, 6×6×6 k-mesh, 14 empty bands): 4 s on 4 vCPUs (Intel Xeon)", "time_is_shared_with": ["r²SCAN+rVV10 with independent particles and r²SCAN+rVV10's gap", "r²SCAN+rVV10 with independent particles and r²SCAN+rVV10's gap, at long wavelengths"]}, {"method": "r²SCAN+rVV10 with independent particles and r²SCAN+rVV10's gap, at long wavelengths", "program": "our DFT code", "structure_from": "r²SCAN+rVV10", "calculation": "an absorption spectrum", "qualified_as": {"refractive index": "not at the measured wavelength"}, "values": {"refractive index": 1.58}, "vCPU_hours": 0.0078, "longest_run": "Our DFT code, r²SCAN+rVV10 single point with independent-particle optics (2 atoms, 6×6×6 k-mesh, 14 empty bands): 4 s on 4 vCPUs (Intel Xeon)", "time_is_shared_with": ["r²SCAN+rVV10 with independent particles and r²SCAN+rVV10's gap", "r²SCAN+rVV10 with independent particles and r²SCAN+rVV10's gap, at 589 nm"]}], "hybrid functionals": [{"method": "B3LYP", "program": "our DFT code", "structure_from": "B3LYP", "calculation": "the dielectric response", "qualified_as": {"refractive index": "of the electrons alone, at long wavelengths; not at the measured wavelength"}, "values": {"static permittivity": 5.45, "electronic permittivity": 2.16, "refractive index": 1.47}, "minus_measured": {"static permittivity": 0.54, "electronic permittivity": -0.04}, "vCPU_hours": 0.48, "longest_run": "Our DFT code, B3LYP DFPT Γ-point phonons with their ground state (2 atoms, 5×5×5 k-mesh): 95 s on 16 vCPUs (Intel Xeon)"}, {"method": "HSE06", "program": "our DFT code", "structure_from": "HSE06", "calculation": "the dielectric response", "qualified_as": {"refractive index": "of the electrons alone, at long wavelengths; not at the measured wavelength"}, "values": {"static permittivity": 5.37, "electronic permittivity": 2.2, "refractive index": 1.48}, "minus_measured": {"static permittivity": 0.46, "electronic permittivity": 0.0}, "vCPU_hours": 0.21, "longest_run": "Our DFT code, HSE06 DFPT Γ-point phonons with their ground state (2 atoms, 5×5×5 k-mesh): 22 s on 16 vCPUs (Intel Xeon)"}, {"method": "HSE06", "program": "our DFT code", "structure_from": "r²SCAN+rVV10", "calculation": "the electrons' response", "qualified_as": {"electronic permittivity": "on the structure from r²SCAN+rVV10", "refractive index": "on the structure from r²SCAN+rVV10, of the electrons alone, at long wavelengths; not at the measured wavelength"}, "values": {"electronic permittivity": 2.25, "refractive index": 1.5}, "minus_measured": {"electronic permittivity": 0.05}, "vCPU_hours": 0.15, "longest_run": "Our DFT code, HSE06 DFPT permittivity and Born charges with their ground state (2 atoms, 4×4×4 k-mesh, 4×4×4 k-mesh for the field's response in a reduced basis, 3×3×3 k-mesh for the exact exchange in that response): 31 s on 16 vCPUs (Intel Xeon)"}, {"method": "HSE06+D3", "program": "our DFT code", "structure_from": "HSE06+D3", "calculation": "the dielectric response", "qualified_as": {"refractive index": "of the electrons alone, at long wavelengths; not at the measured wavelength"}, "values": {"static permittivity": 4.69, "electronic permittivity": 2.27, "refractive index": 1.51}, "minus_measured": {"static permittivity": -0.22, "electronic permittivity": 0.07}, "vCPU_hours": 0.4, "longest_run": "Our DFT code, HSE06 DFPT permittivity and Born charges with their ground state (2 atoms, 4×4×4 k-mesh, 4×4×4 k-mesh for the field's response in a reduced basis, 3×3×3 k-mesh for the exact exchange in that response): 58 s on 16 vCPUs (Intel Xeon)"}, {"method": "HSEsol", "program": "our DFT code", "structure_from": "HSEsol", "calculation": "the dielectric response", "qualified_as": {"refractive index": "of the electrons alone, at long wavelengths; not at the measured wavelength"}, "values": {"static permittivity": 5.1, "electronic permittivity": 2.27, "refractive index": 1.51}, "minus_measured": {"static permittivity": 0.19, "electronic permittivity": 0.07}, "vCPU_hours": 0.21, "longest_run": "Our DFT code, HSEsol DFPT permittivity and Born charges with their ground state (2 atoms, 4×4×4 k-mesh, 4×4×4 k-mesh for the field's response in a reduced basis, 3×3×3 k-mesh for the exact exchange in that response): 32 s on 16 vCPUs (Intel Xeon)"}, {"method": "PBE0", "program": "our DFT code", "structure_from": "PBE0", "calculation": "the dielectric response", "qualified_as": {"refractive index": "of the electrons alone, at long wavelengths; not at the measured wavelength"}, "values": {"static permittivity": 5.36, "electronic permittivity": 2.19, "refractive index": 1.48}, "minus_measured": {"static permittivity": 0.45, "electronic permittivity": -0.01}, "vCPU_hours": 0.26, "longest_run": "Our DFT code, PBE0 DFPT Γ-point phonons with their ground state (2 atoms, 5×5×5 k-mesh): 47 s on 16 vCPUs (Intel Xeon)"}, {"method": "r²SCAN+rVV10 with independent particles and HSE06's gap", "program": "our DFT code", "structure_from": "r²SCAN+rVV10", "calculation": "an absorption spectrum", "values": {"electronic permittivity": 2.38}, "minus_measured": {"electronic permittivity": 0.18}, "vCPU_hours": 0.031, "longest_run": "Our DFT code, HSE06 single point (2 atoms, 4×4×4 k-mesh): 5 s on 16 vCPUs (Intel Xeon)", "time_is_shared_with": ["r²SCAN+rVV10 with independent particles and HSE06's gap, at 589 nm", "r²SCAN+rVV10 with independent particles and HSE06's gap, at long wavelengths"]}, {"method": "r²SCAN+rVV10 with independent particles and HSE06's gap, at 589 nm", "program": "our DFT code", "structure_from": "r²SCAN+rVV10", "calculation": "an absorption spectrum", "values": {"refractive index": 1.56}, "minus_measured": {"refractive index": 0.07}, "vCPU_hours": 0.031, "longest_run": "Our DFT code, HSE06 single point (2 atoms, 4×4×4 k-mesh): 5 s on 16 vCPUs (Intel Xeon)", "time_is_shared_with": ["r²SCAN+rVV10 with independent particles and HSE06's gap", "r²SCAN+rVV10 with independent particles and HSE06's gap, at long wavelengths"]}, {"method": "r²SCAN+rVV10 with independent particles and HSE06's gap, at long wavelengths", "program": "our DFT code", "structure_from": "r²SCAN+rVV10", "calculation": "an absorption spectrum", "qualified_as": {"refractive index": "not at the measured wavelength"}, "values": {"refractive index": 1.54}, "vCPU_hours": 0.031, "longest_run": "Our DFT code, HSE06 single point (2 atoms, 4×4×4 k-mesh): 5 s on 16 vCPUs (Intel Xeon)", "time_is_shared_with": ["r²SCAN+rVV10 with independent particles and HSE06's gap", "r²SCAN+rVV10 with independent particles and HSE06's gap, at 589 nm"]}, {"method": "r²SCAN0", "program": "our DFT code", "structure_from": "r²SCAN0", "calculation": "the dielectric response", "qualified_as": {"refractive index": "of the electrons alone, at long wavelengths; not at the measured wavelength"}, "values": {"static permittivity": 4.76, "electronic permittivity": 2.19, "refractive index": 1.48}, "minus_measured": {"static permittivity": -0.15, "electronic permittivity": -0.01}, "vCPU_hours": 0.14, "longest_run": "Our DFT code, r²SCAN0 DFPT Γ-point phonons with their ground state (2 atoms, 5×5×5 k-mesh): 17 s on 16 vCPUs (Intel Xeon)"}, {"method": "r²SCANh", "program": "our DFT code", "structure_from": "r²SCANh", "calculation": "the dielectric response", "qualified_as": {"refractive index": "of the electrons alone, at long wavelengths; not at the measured wavelength"}, "values": {"static permittivity": 4.8, "electronic permittivity": 2.21, "refractive index": 1.49}, "minus_measured": {"static permittivity": -0.11, "electronic permittivity": 0.01}, "vCPU_hours": 0.24, "longest_run": "Our DFT code, r²SCANh DFPT Γ-point phonons with their ground state (2 atoms, 5×5×5 k-mesh): 44 s on 16 vCPUs (Intel Xeon)"}], "GW and the Bethe–Salpeter equation": [{"method": "r²SCAN+rVV10 with independent particles and G₀W₀'s gap", "program": "our DFT code", "structure_from": "r²SCAN+rVV10", "calculation": "an absorption spectrum", "values": {"electronic permittivity": 2.19}, "minus_measured": {"electronic permittivity": -0.01}, "vCPU_hours": 0.38, "longest_run": "Our DFT code, G₀W₀@r²SCAN quasiparticle energies with their ground state (2 atoms, 2×2×2 k-mesh, 1,283 bands, 400 eV screening cutoff): 4.6 min on 4 vCPUs (Intel Xeon)", "time_is_shared_with": ["r²SCAN+rVV10 with independent particles and G₀W₀'s gap, at 589 nm", "r²SCAN+rVV10 with independent particles and G₀W₀'s gap, at long wavelengths"]}, {"method": "r²SCAN+rVV10 with independent particles and G₀W₀'s gap, at 589 nm", "program": "our DFT code", "structure_from": "r²SCAN+rVV10", "calculation": "an absorption spectrum", "notes": ["A shift to G₀W₀'s gap, with no excitons to draw the absorption back down, tends to make the index and its dispersion too low, most where the gap is wide."], "values": {"refractive index": 1.49}, "minus_measured": {"refractive index": 0.0}, "vCPU_hours": 0.38, "longest_run": "Our DFT code, G₀W₀@r²SCAN quasiparticle energies with their ground state (2 atoms, 2×2×2 k-mesh, 1,283 bands, 400 eV screening cutoff): 4.6 min on 4 vCPUs (Intel Xeon)", "time_is_shared_with": ["r²SCAN+rVV10 with independent particles and G₀W₀'s gap", "r²SCAN+rVV10 with independent particles and G₀W₀'s gap, at long wavelengths"]}, {"method": "r²SCAN+rVV10 with independent particles and G₀W₀'s gap, at long wavelengths", "program": "our DFT code", "structure_from": "r²SCAN+rVV10", "calculation": "an absorption spectrum", "qualified_as": {"refractive index": "not at the measured wavelength"}, "notes": ["A shift to G₀W₀'s gap, with no excitons to draw the absorption back down, tends to make the index and its dispersion too low, most where the gap is wide."], "values": {"refractive index": 1.48}, "vCPU_hours": 0.38, "longest_run": "Our DFT code, G₀W₀@r²SCAN quasiparticle energies with their ground state (2 atoms, 2×2×2 k-mesh, 1,283 bands, 400 eV screening cutoff): 4.6 min on 4 vCPUs (Intel Xeon)", "time_is_shared_with": ["r²SCAN+rVV10 with independent particles and G₀W₀'s gap", "r²SCAN+rVV10 with independent particles and G₀W₀'s gap, at 589 nm"]}]}}